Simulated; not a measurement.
{"formula": "LiZnN", "space_group": "F-43m", "property": "formation and cohesive energy", "units": {"formation energy": "eV per atom", "cohesive energy": "eV per atom"}, "notes": ["A measured enthalpy of formation is usually for about 298 K, and from the elements in their standard states. It includes zero-point motion and the heat that the compound and its elements take up from 0 K, which a calculated formation energy leaves out.", "The measured volume is a single paper's, mostly at room temperature, and other papers' can differ from it by 1 or 2%.", "The starting structure is a measured one from the Crystallography Open Database, with 3 atoms in the primitive cell.", "A method without structure_from relaxed the crystal itself. Its time sums all of its runs on this crystal, with any search of magnetic orders. A method with structure_from starts from that ground state, whose runs its time leaves out, and so does one with relaxed_again_from, which then relaxes the crystal by its own method. Runs on elements and free atoms, which many crystals share, are mostly left out too. Machines differ, so like runs' times can differ severalfold. K-points are counted before symmetry."], "measured": [{"quantity": "enthalpy of formation", "value": -0.475, "conditions": "give or take 0.023, by oxide melt drop solution calorimetry, taken here to be of the form with space group F-43m", "source": "McHale et al., Chemistry of Materials, 1997"}, {"quantity": "cohesive energy", "value": 3.11, "conditions": "as an enthalpy, which we made from the first enthalpy of formation above and the elements' measured enthalpies of atomisation at 298 K", "source": "for the elements, Cox et al., CODATA Key Values for Thermodynamics, 1989", "remark": "Vibrations, and the free atoms' spin–orbit coupling, usually put such a value below the cohesive energy that is calculated without them, most of all with light or with heavy elements."}], "calculated": {"the local density approximation": [{"method": "LDA", "program": "our DFT code", "notes": ["Its PAW files were made for PBE, and in tests two programs' LDA formation energies typically differed by 0.01 eV per atom, and by 0.02 in oxides."], "values": {"formation energy": -0.507}, "minus_measured": {"formation energy": -0.032}, "volume_above_measured_percent": -5.6, "vCPU_hours": 0.026, "longest_run": "Our DFT code, LDA single point (3 atoms, 7×7×7 k-mesh, spin-polarised): 4 s on 4 vCPUs (AMD EPYC)"}], "GGAs": [{"method": "AM05", "program": "VASP 6.6.1", "notes": ["H₂ and N₂ may have been run in smaller boxes in this functional, which moves their energies by about 4 and 3 meV per atom."], "values": {"formation energy": -0.261}, "minus_measured": {"formation energy": 0.214}, "volume_above_measured_percent": -1.3}, {"method": "BLYP", "program": "our DFT code", "values": {"formation energy": -0.299}, "minus_measured": {"formation energy": 0.176}, "volume_above_measured_percent": 6.7, "vCPU_hours": 0.022, "longest_run": "Our DFT code, BLYP single point (3 atoms, 11×11×11 k-mesh): 4 s on 4 vCPUs (AMD EPYC)"}, {"method": "PBE", "program": "VASP 6.6.1", "values": {"formation energy": -0.262}, "minus_measured": {"formation energy": 0.213}, "volume_above_measured_percent": 2.7}, {"method": "PBE", "program": "our DFT code", "values": {"formation energy": -0.258}, "minus_measured": {"formation energy": 0.217}, "volume_above_measured_percent": 2.7, "vCPU_hours": 0.026, "longest_run": "Our DFT code, PBE single point (3 atoms, 7×7×7 k-mesh, spin-polarised): 4 s on 4 vCPUs (Intel Xeon)"}, {"method": "PBEsol", "program": "our DFT code", "values": {"formation energy": -0.34}, "minus_measured": {"formation energy": 0.135}, "volume_above_measured_percent": -1.6, "vCPU_hours": 0.029, "longest_run": "Our DFT code, PBEsol single point with band energies (3 atoms, 9×9×9 k-mesh, bands at 2 k-points): 7 s on 4 vCPUs (Intel Xeon)"}, {"method": "PBEsol", "program": "VASP 6.6.1", "values": {"formation energy": -0.347}, "minus_measured": {"formation energy": 0.128}, "volume_above_measured_percent": -1.4}, {"method": "revPBE", "program": "our DFT code", "values": {"formation energy": -0.155}, "minus_measured": {"formation energy": 0.32}, "volume_above_measured_percent": 5.5, "vCPU_hours": 0.027, "longest_run": "Our DFT code, revPBE single point with band energies (3 atoms, 9×9×9 k-mesh, bands at 132 k-points): 6 s on 4 vCPUs (Intel Xeon)"}, {"method": "RPBE", "program": "our DFT code", "values": {"formation energy": -0.143}, "minus_measured": {"formation energy": 0.332}, "volume_above_measured_percent": 6.4, "vCPU_hours": 0.027, "longest_run": "Our DFT code, RPBE single point with band energies (3 atoms, 9×9×9 k-mesh, bands at 132 k-points): 7 s on 4 vCPUs (Intel Xeon)"}], "GGAs with dispersion forces": [{"method": "BEEF-vdW", "program": "VASP 6.6.1", "values": {"formation energy": -0.243}, "minus_measured": {"formation energy": 0.232}, "volume_above_measured_percent": 4.6}, {"method": "optB86b-vdW", "program": "VASP 6.6.1", "values": {"formation energy": -0.382}, "minus_measured": {"formation energy": 0.093}, "volume_above_measured_percent": 0.6}, {"method": "optB88-vdW", "program": "VASP 6.6.1", "values": {"formation energy": -0.419}, "minus_measured": {"formation energy": 0.056}, "volume_above_measured_percent": 1.9}, {"method": "PBE+D3", "program": "our DFT code", "values": {"formation energy": -0.373}, "minus_measured": {"formation energy": 0.102}, "volume_above_measured_percent": -1.8, "vCPU_hours": 0.029, "longest_run": "Our DFT code, PBE+D3 single point with band energies (3 atoms, 9×9×9 k-mesh, bands at 145 k-points): 6 s on 4 vCPUs (Intel Xeon)"}, {"method": "rev-vdW-DF2", "program": "VASP 6.6.1", "values": {"formation energy": -0.372}, "minus_measured": {"formation energy": 0.103}, "volume_above_measured_percent": 0.9}, {"method": "revPBE+D3", "program": "our DFT code", "values": {"formation energy": -0.38}, "minus_measured": {"formation energy": 0.095}, "volume_above_measured_percent": -3.5, "vCPU_hours": 0.031, "longest_run": "Our DFT code, revPBE+D3 single point with band energies (3 atoms, 9×9×9 k-mesh, bands at 145 k-points): 10 s on 4 vCPUs (Intel Xeon)"}, {"method": "rVV10", "program": "VASP 6.6.1", "values": {"formation energy": -0.345}, "minus_measured": {"formation energy": 0.13}, "volume_above_measured_percent": 4.5}, {"method": "vdW-DF-cx", "program": "VASP 6.6.1", "values": {"formation energy": -0.352}, "minus_measured": {"formation energy": 0.123}, "volume_above_measured_percent": 0.1}, {"method": "vdW-DF2", "program": "VASP 6.6.1", "values": {"formation energy": -0.354}, "minus_measured": {"formation energy": 0.121}, "volume_above_measured_percent": 9.7}, {"method": "vdW-DF3-opt2", "program": "VASP 6.6.1", "values": {"formation energy": -0.396}, "minus_measured": {"formation energy": 0.079}, "volume_above_measured_percent": 0.3}], "meta-GGAs": [{"method": "LAK", "program": "VASP 6.6.1", "values": {"formation energy": -0.348}, "minus_measured": {"formation energy": 0.127}, "volume_above_measured_percent": 2.9}, {"method": "MS2", "program": "VASP 6.6.1", "values": {"formation energy": -0.26}, "minus_measured": {"formation energy": 0.215}, "volume_above_measured_percent": -1.6}, {"method": "r²SCAN", "program": "our DFT code", "values": {"formation energy": -0.389, "cohesive energy": 3.0}, "minus_measured": {"formation energy": 0.086, "cohesive energy": -0.11}, "volume_above_measured_percent": -0.8, "vCPU_hours": 0.022, "longest_run": "Our DFT code, r²SCAN single point with band energies (3 atoms, 7×7×7 k-mesh, bands at 2 k-points): 5 s on 4 vCPUs (Intel Xeon)"}, {"method": "r²SCAN", "program": "VASP 6.6.1", "values": {"formation energy": -0.386, "cohesive energy": 2.99}, "minus_measured": {"formation energy": 0.089, "cohesive energy": -0.12}, "volume_above_measured_percent": -0.4}, {"method": "r²SCAN", "program": "ABINIT 10.8.3", "notes": ["With this program's PAW files, the formation energies of some oxides, nitrides and fluorides lay 0.04 to 0.07 eV per atom from another program's in tests."], "values": {"formation energy": -0.377}, "minus_measured": {"formation energy": 0.098}, "volume_above_measured_percent": -0.4}, {"method": "r²SCAN+D3", "program": "our DFT code", "values": {"formation energy": -0.446}, "minus_measured": {"formation energy": 0.029}, "volume_above_measured_percent": -2.8, "vCPU_hours": 0.02, "longest_run": "Our DFT code, r²SCAN+D3 single point (3 atoms, 7×7×7 k-mesh, spin-polarised): 4 s on 4 vCPUs (Intel Xeon)"}, {"method": "r²SCAN+D4", "program": "our DFT code", "values": {"formation energy": -0.428}, "minus_measured": {"formation energy": 0.047}, "volume_above_measured_percent": -1.9, "vCPU_hours": 0.023, "longest_run": "Our DFT code, r²SCAN+D4 single point with band energies (3 atoms, 7×7×7 k-mesh, bands at 2 k-points): 5 s on 4 vCPUs (Intel Xeon)"}, {"method": "r²SCAN+rVV10", "program": "our DFT code", "values": {"formation energy": -0.42, "cohesive energy": 3.12}, "minus_measured": {"formation energy": 0.055, "cohesive energy": 0.01}, "volume_above_measured_percent": -1.6, "vCPU_hours": 0.021, "longest_run": "Our DFT code, r²SCAN+rVV10 single point with band energies (3 atoms, 7×7×7 k-mesh, bands at 2 k-points): 6 s on 4 vCPUs (Intel Xeon)"}, {"method": "SCAN", "program": "VASP 6.6.1", "values": {"formation energy": -0.383}, "minus_measured": {"formation energy": 0.092}, "volume_above_measured_percent": -1.3}], "hybrid functionals": [{"method": "B3LYP", "program": "our DFT code", "values": {"formation energy": -0.36}, "minus_measured": {"formation energy": 0.115}, "volume_above_measured_percent": 2.5, "vCPU_hours": 0.072, "longest_run": "Our DFT code, r²SCAN single point (3 atoms, 12×12×12 k-mesh): 8 s on 4 vCPUs (Intel Xeon)"}, {"method": "HSE06", "program": "our DFT code", "values": {"formation energy": -0.301}, "minus_measured": {"formation energy": 0.174}, "volume_above_measured_percent": -0.6, "vCPU_hours": 0.12, "longest_run": "Our DFT code, HSE06 single point (3 atoms, 8×8×8 k-mesh): 11 s on 16 vCPUs (Intel Xeon)"}, {"method": "HSE06", "program": "VASP 6.6.1", "values": {"formation energy": -0.301}, "minus_measured": {"formation energy": 0.174}, "volume_above_measured_percent": -0.5}, {"method": "HSE06+D3", "program": "our DFT code", "values": {"formation energy": -0.431}, "minus_measured": {"formation energy": 0.044}, "volume_above_measured_percent": -5.2, "vCPU_hours": 0.092, "longest_run": "Our DFT code, r²SCAN+rVV10 single point (3 atoms, 12×12×12 k-mesh): 10 s on 4 vCPUs (Intel Xeon)"}, {"method": "HSEsol", "program": "our DFT code", "values": {"formation energy": -0.371}, "minus_measured": {"formation energy": 0.104}, "volume_above_measured_percent": -3.4, "vCPU_hours": 0.11, "longest_run": "Our DFT code, HSEsol relaxation (3 atoms, 6×6×6 k-mesh, 4 steps): 16 s on 16 vCPUs (AMD EPYC)"}, {"method": "PBE0", "program": "our DFT code", "values": {"formation energy": -0.31}, "minus_measured": {"formation energy": 0.165}, "volume_above_measured_percent": -0.7, "vCPU_hours": 0.1, "longest_run": "Our DFT code, r²SCAN single point (3 atoms, 12×12×12 k-mesh): 10 s on 4 vCPUs (Intel Xeon)"}, {"method": "r²SCAN0", "program": "our DFT code", "values": {"formation energy": -0.41}, "minus_measured": {"formation energy": 0.065}, "volume_above_measured_percent": -2.4, "vCPU_hours": 0.084, "longest_run": "Our DFT code, r²SCAN0 relaxation (3 atoms, 6×6×6 k-mesh, 7 steps): 8 s on 16 vCPUs (AMD EPYC)"}, {"method": "r²SCANh", "program": "our DFT code", "values": {"formation energy": -0.397}, "minus_measured": {"formation energy": 0.078}, "volume_above_measured_percent": -1.5, "vCPU_hours": 0.073, "longest_run": "Our DFT code, r²SCANh relaxation (3 atoms, 6×6×6 k-mesh, 4 steps): 5 s on 16 vCPUs (AMD EPYC)"}]}, "without_a_value": [{"methods": ["revTPSS in VASP"], "why": "Our set-up doesn't run it."}, {"methods": ["r²SCAN-L in VASP"], "why": "Our set-up doesn't run it."}, {"methods": ["OFR2 in VASP"], "why": "Our set-up doesn't run it."}]}